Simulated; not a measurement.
{"formula": "Nb5Ga3", "space_group": "I4/mcm", "property": "formation and cohesive energy", "units": {"formation energy": "eV per atom", "cohesive energy": "eV per atom"}, "notes": ["A measured enthalpy of formation is usually for about 298 K, and from the elements in their standard states. It includes zero-point motion and the heat that the compound and its elements take up from 0 K, which a calculated formation energy leaves out.", "The starting structure is a calculated one from the Alexandria database, with 16 atoms in the primitive cell.", "A method without structure_from relaxed the crystal itself. Its time sums all of its runs on this crystal, with any search of magnetic orders. A method with structure_from starts from that ground state, whose runs its time leaves out, and so does one with relaxed_again_from, which then relaxes the crystal by its own method. Runs on elements and free atoms, which many crystals share, are mostly left out too. Machines differ, so like runs' times can differ severalfold. K-points are counted before symmetry."], "measured": [{"quantity": "enthalpy of formation", "value": -0.275, "conditions": "give or take 0.018, by direct synthesis calorimetry, taken here to be of the form with space group I4/mcm", "source": "Meschel and Kleppa, Journal of Alloys and Compounds, 2000"}, {"quantity": "cohesive energy", "value": 6.02, "conditions": "as an enthalpy, which we made from the first enthalpy of formation above and the elements' measured enthalpies of atomisation at 298 K", "source": "for the elements, McBride et al., NASA Glenn Coefficients for Calculating Thermodynamic Properties of Individual Species, 2002", "remark": "Vibrations, and the free atoms' spin–orbit coupling, usually put such a value below the cohesive energy that is calculated without them, most of all with light or with heavy elements."}], "calculated": {"learned potentials": [{"method": "MACE-MPA-0 (a learned potential that was trained on PBE), at its own relaxed structure and not DFT's", "program": "UPET 0.3.1; MACE 0.3.16; ASE 3.30", "values": {"formation energy": -0.361}, "minus_measured": {"formation energy": -0.086}, "vCPU_hours": 0.25, "longest_run": "The learned potentials MACE-MPA-0, PET-MAD, PET-OMat and PET-OMATPES, relaxation in each (30 atoms): 28 s on 4 vCPUs (AMD EPYC)", "time_is_shared_with": ["PET-MAD", "PET-OMATPES", "PET-OMat"]}, {"method": "PET-MAD (a learned potential that was trained on r²SCAN), at its own relaxed structure and not DFT's", "program": "UPET 0.3.1; MACE 0.3.16; ASE 3.30", "values": {"formation energy": -0.412}, "minus_measured": {"formation energy": -0.137}, "vCPU_hours": 0.25, "longest_run": "The learned potentials MACE-MPA-0, PET-MAD, PET-OMat and PET-OMATPES, relaxation in each (30 atoms): 28 s on 4 vCPUs (AMD EPYC)", "time_is_shared_with": ["PET-OMATPES", "PET-OMat", "MACE-MPA-0"]}, {"method": "PET-OMat (a learned potential that was trained on PBE), at its own relaxed structure and not DFT's", "program": "UPET 0.3.1; MACE 0.3.16; ASE 3.30", "values": {"formation energy": -0.323}, "minus_measured": {"formation energy": -0.048}, "vCPU_hours": 0.25, "longest_run": "The learned potentials MACE-MPA-0, PET-MAD, PET-OMat and PET-OMATPES, relaxation in each (30 atoms): 28 s on 4 vCPUs (AMD EPYC)", "time_is_shared_with": ["PET-MAD", "PET-OMATPES", "MACE-MPA-0"]}, {"method": "PET-OMATPES (a learned potential that was trained on r²SCAN), at its own relaxed structure and not DFT's", "program": "UPET 0.3.1; MACE 0.3.16; ASE 3.30", "values": {"formation energy": -0.406}, "minus_measured": {"formation energy": -0.131}, "vCPU_hours": 0.25, "longest_run": "The learned potentials MACE-MPA-0, PET-MAD, PET-OMat and PET-OMATPES, relaxation in each (30 atoms): 28 s on 4 vCPUs (AMD EPYC)", "time_is_shared_with": ["PET-MAD", "PET-OMat", "MACE-MPA-0"]}], "the local density approximation": [{"method": "LDA", "program": "our DFT code", "notes": ["Its PAW files were made for PBE, and in tests two programs' LDA formation energies typically differed by 0.01 eV per atom, and by 0.02 in oxides."], "values": {"formation energy": -0.374}, "minus_measured": {"formation energy": -0.099}, "vCPU_hours": 0.16, "longest_run": "Our DFT code, LDA single point (16 atoms, 360 k-points): 14 s on 4 vCPUs (AMD EPYC)"}], "GGAs": [{"method": "AM05", "program": "VASP 6.6.1", "values": {"formation energy": -0.383}, "minus_measured": {"formation energy": -0.108}}, {"method": "BLYP", "program": "our DFT code", "values": {"formation energy": -0.225}, "minus_measured": {"formation energy": 0.05}, "vCPU_hours": 0.39, "longest_run": "Our DFT code, BLYP single point (16 atoms, 160 k-points, spin-polarised, light settings): 26 s on 4 vCPUs (AMD EPYC)"}, {"method": "PBE", "program": "VASP 6.6.1", "values": {"formation energy": -0.335}, "minus_measured": {"formation energy": -0.06}}, {"method": "PBE", "program": "our DFT code", "values": {"formation energy": -0.336}, "minus_measured": {"formation energy": -0.061}, "vCPU_hours": 0.4, "longest_run": "Our DFT code, PBE single point (16 atoms, 160 k-points, spin-polarised, light settings): 21 s on 4 vCPUs (AMD EPYC)"}, {"method": "PBEsol", "program": "our DFT code", "values": {"formation energy": -0.37}, "minus_measured": {"formation energy": -0.095}, "vCPU_hours": 0.16, "longest_run": "Our DFT code, PBEsol single point (16 atoms, 160 k-points, spin-polarised, light settings): 14 s on 4 vCPUs (AMD EPYC)"}, {"method": "PBEsol", "program": "VASP 6.6.1", "values": {"formation energy": -0.37}, "minus_measured": {"formation energy": -0.095}}, {"method": "revPBE", "program": "our DFT code", "values": {"formation energy": -0.326}, "minus_measured": {"formation energy": -0.051}, "vCPU_hours": 0.41, "longest_run": "Our DFT code, revPBE single point (16 atoms, 160 k-points, spin-polarised, light settings): 22 s on 4 vCPUs (AMD EPYC)"}, {"method": "RPBE", "program": "our DFT code", "values": {"formation energy": -0.321}, "minus_measured": {"formation energy": -0.046}, "vCPU_hours": 0.46, "longest_run": "Our DFT code, RPBE single point (32 atoms, 80 k-points, spin-polarised, light settings): 25 s on 16 vCPUs (AMD EPYC)"}], "GGAs with dispersion forces": [{"method": "BEEF-vdW", "program": "VASP 6.6.1", "values": {"formation energy": -0.314}, "minus_measured": {"formation energy": -0.039}}, {"method": "optB86b-vdW", "program": "VASP 6.6.1", "values": {"formation energy": -0.339}, "minus_measured": {"formation energy": -0.064}}, {"method": "optB88-vdW", "program": "VASP 6.6.1", "values": {"formation energy": -0.301}, "minus_measured": {"formation energy": -0.026}}, {"method": "PBE+D3", "program": "our DFT code", "values": {"formation energy": -0.364}, "minus_measured": {"formation energy": -0.089}, "vCPU_hours": 0.16, "longest_run": "Our DFT code, PBE+D3 single point (16 atoms, 160 k-points, spin-polarised, light settings): 17 s on 4 vCPUs (AMD EPYC)"}, {"method": "rev-vdW-DF2", "program": "VASP 6.6.1", "values": {"formation energy": -0.328}, "minus_measured": {"formation energy": -0.053}}, {"method": "revPBE+D3", "program": "our DFT code", "values": {"formation energy": -0.378}, "minus_measured": {"formation energy": -0.103}, "vCPU_hours": 0.23, "longest_run": "Our DFT code, revPBE+D3 relaxation (16 atoms, 160 k-points, 6 steps): 19 s on 16 vCPUs (AMD EPYC)"}, {"method": "rVV10", "program": "VASP 6.6.1", "values": {"formation energy": -0.296}, "minus_measured": {"formation energy": -0.021}}, {"method": "vdW-DF-cx", "program": "VASP 6.6.1", "values": {"formation energy": -0.357}, "minus_measured": {"formation energy": -0.082}}, {"method": "vdW-DF2", "program": "VASP 6.6.1", "values": {"formation energy": -0.169}, "minus_measured": {"formation energy": 0.106}}, {"method": "vdW-DF3-opt2", "program": "VASP 6.6.1", "values": {"formation energy": -0.33}, "minus_measured": {"formation energy": -0.055}}, {"method": "BEEF-vdW, with its ensemble's spread", "program": "VASP 6.6.1", "relaxed_again_from": "r²SCAN", "uncertainty_of_the_calculation": {"formation energy": 0.1}, "values": {"formation energy": -0.314}, "minus_measured": {"formation energy": -0.039}}], "meta-GGAs": [{"method": "LAK", "program": "VASP 6.6.1", "values": {"formation energy": -0.444}, "minus_measured": {"formation energy": -0.169}}, {"method": "MS2", "program": "VASP 6.6.1", "values": {"formation energy": -0.415}, "minus_measured": {"formation energy": -0.14}}, {"method": "OFR2", "program": "VASP 6.6.1", "notes": ["In our tests this functional took one or more elements, which it isn't run on, to energies that seem too low by over 0.1 eV per atom. A compound could do the same."], "values": {"formation energy": -0.381}, "minus_measured": {"formation energy": -0.106}}, {"method": "revTPSS", "program": "VASP 6.6.1", "notes": ["In our tests this functional took one or more elements, which it isn't run on, to energies that seem too low by over 0.1 eV per atom. A compound could do the same."], "values": {"formation energy": -0.423}, "minus_measured": {"formation energy": -0.148}}, {"method": "r²SCAN", "program": "our DFT code", "values": {"formation energy": -0.411, "cohesive energy": 5.5}, "minus_measured": {"formation energy": -0.136, "cohesive energy": -0.52}, "vCPU_hours": 0.71, "longest_run": "Our DFT code, r²SCAN relaxation (16 atoms, 160 k-points, 5 steps): 42 s on 16 vCPUs (Intel Xeon)"}, {"method": "r²SCAN", "program": "VASP 6.6.1", "values": {"formation energy": -0.413, "cohesive energy": 5.48}, "minus_measured": {"formation energy": -0.138, "cohesive energy": -0.54}}, {"method": "r²SCAN", "program": "ABINIT 10.8.3", "values": {"formation energy": -0.41}, "minus_measured": {"formation energy": -0.135}}, {"method": "r²SCAN+D3", "program": "our DFT code", "values": {"formation energy": -0.424}, "minus_measured": {"formation energy": -0.149}, "vCPU_hours": 0.2, "longest_run": "Our DFT code, r²SCAN+D3 single point (16 atoms, 160 k-points, spin-polarised, light settings): 22 s on 4 vCPUs (AMD EPYC)"}, {"method": "r²SCAN+D4", "program": "our DFT code", "values": {"formation energy": -0.417}, "minus_measured": {"formation energy": -0.142}, "vCPU_hours": 0.56, "longest_run": "Our DFT code, r²SCAN+D4 single point (32 atoms, 80 k-points, spin-polarised, light settings): 37 s on 16 vCPUs (Intel Xeon)"}, {"method": "r²SCAN+rVV10", "program": "our DFT code", "values": {"formation energy": -0.423, "cohesive energy": 5.79}, "minus_measured": {"formation energy": -0.148, "cohesive energy": -0.23}, "vCPU_hours": 0.23, "longest_run": "Our DFT code, r²SCAN+rVV10 single point with band energies (16 atoms, 160 k-points, bands at 129 k-points): 12 s on 16 vCPUs (AMD EPYC)"}, {"method": "r²SCAN-L", "program": "VASP 6.6.1", "notes": ["In our tests this functional took one or more elements, which it isn't run on, to energies that seem too low by over 0.1 eV per atom. A compound could do the same."], "values": {"formation energy": -0.358}, "minus_measured": {"formation energy": -0.083}}, {"method": "SCAN", "program": "VASP 6.6.1", "values": {"formation energy": -0.444}, "minus_measured": {"formation energy": -0.169}}], "hybrid functionals": [{"method": "B3LYP", "program": "our DFT code", "values": {"formation energy": -0.36}, "minus_measured": {"formation energy": -0.085}, "vCPU_hours": 4.7, "longest_run": "Our DFT code, B3LYP relaxation (16 atoms, 45 k-points, 6 steps): 4.8 min on 16 vCPUs (AMD EPYC)"}, {"method": "HSE06", "program": "our DFT code", "values": {"formation energy": -0.442}, "minus_measured": {"formation energy": -0.167}, "vCPU_hours": 4.4, "longest_run": "Our DFT code, HSE06 single point (16 atoms, 45 k-points): 4.5 min on 16 vCPUs (Intel Xeon)"}, {"method": "HSE06", "program": "VASP 6.6.1", "values": {"formation energy": -0.438}, "minus_measured": {"formation energy": -0.163}}, {"method": "HSE06+D3", "program": "our DFT code", "values": {"formation energy": -0.478}, "minus_measured": {"formation energy": -0.203}, "vCPU_hours": 3.7, "longest_run": "Our DFT code, HSE06+D3 relaxation (16 atoms, 45 k-points, 6 steps): 4.5 min on 16 vCPUs (AMD EPYC)"}, {"method": "HSEsol", "program": "our DFT code", "values": {"formation energy": -0.462}, "minus_measured": {"formation energy": -0.187}, "vCPU_hours": 4.9, "longest_run": "Our DFT code, HSEsol single point (16 atoms, 45 k-points, spin-polarised): 6.6 min on 16 vCPUs (Intel Xeon)"}, {"method": "PBE0", "program": "our DFT code", "values": {"formation energy": -0.475}, "minus_measured": {"formation energy": -0.2}, "vCPU_hours": 7.3, "longest_run": "Our DFT code, PBE0 relaxation (16 atoms, 45 k-points, 5 steps): 12 min on 16 vCPUs (AMD EPYC)"}, {"method": "r²SCAN0", "program": "our DFT code", "values": {"formation energy": -0.522}, "minus_measured": {"formation energy": -0.247}, "vCPU_hours": 9.4, "longest_run": "Our DFT code, r²SCAN0 single point (16 atoms, 45 k-points, spin-polarised): 20 min on 16 vCPUs (Intel Xeon)"}, {"method": "r²SCANh", "program": "our DFT code", "values": {"formation energy": -0.456}, "minus_measured": {"formation energy": -0.181}, "vCPU_hours": 4.6, "longest_run": "Our DFT code, r²SCANh single point (16 atoms, 45 k-points, spin-polarised): 5.8 min on 16 vCPUs (AMD EPYC)"}], "the RPA": [{"method": "RPA", "program": "VASP 6.6.1", "structure_from": "r²SCAN", "uncertainty_of_the_calculation": {"formation energy": 0.03, "cohesive energy": 0.17}, "notes": ["The RPA's orbitals, r²SCAN's and not PBEsol's, were chosen here partly because they matched measured energies and volumes slightly better, in tests that may have included this crystal."], "values": {"formation energy": -0.41, "cohesive energy": 5.78}, "minus_measured": {"formation energy": -0.13, "cohesive energy": -0.24}}]}, "without_a_value": [{"methods": ["AFQMC on cohesion, on r²SCAN in our DFT code"], "why": "Our set-up doesn't run it: As it's set up here, AFQMC walks closed shells at one k-point, so it takes only an insulator without moments, and this crystal isn't one."}, {"methods": ["diffusion Monte Carlo on cohesion, on r²SCAN in our DFT code"], "why": "Our set-up doesn't run it: As it's set up here, diffusion Monte Carlo takes only an insulator without moments, and this crystal isn't one."}]}